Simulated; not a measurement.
{"formula": "Ni", "space_group": "Fm-3m", "property": "formation and cohesive energy", "units": {"cohesive energy": "eV per atom"}, "notes": ["A measured cohesive energy includes spin–orbit coupling, which usually lowers it, and which matters only with heavier elements. Zero-point motion, which a calculated one leaves out, lowers it too, unless that has been taken out.", "The measured volume is a single paper's, mostly at room temperature, and other papers' can differ from it by 1 or 2%.", "The starting structure is a measured one from the Crystallography Open Database, with 1 atom in the primitive cell.", "Each ground state has the lowest of a few collinear magnetic orders, which needn't be the real crystal's.", "A method without structure_from relaxed the crystal itself. Its time sums all of its runs on this crystal, with any search of magnetic orders. A method with structure_from starts from that ground state, whose runs its time leaves out, and so does one with relaxed_again_from, which then relaxes the crystal by its own method. Runs on elements and free atoms, which many crystals share, are mostly left out too. Machines differ, so like runs' times can differ severalfold. K-points are counted before symmetry."], "measured": [{"quantity": "cohesive energy", "value": 4.48, "conditions": "with the zero-point energy taken out", "source": "quoted by Jana and Śmiga, arXiv:2611.38481, 2026"}], "calculated": {"meta-GGAs": [{"method": "r²SCAN", "program": "our DFT code", "values": {"cohesive energy": 4.65}, "minus_measured": {"cohesive energy": 0.17}, "volume_above_measured_percent": -3.8, "magnetic_order": "ferromagnetic", "vCPU_hours": 0.26, "longest_run": "Our DFT code, r²SCAN relaxation (2 atoms, 10,976 k-points, spin-polarised, 5 steps): 27 s on 16 vCPUs (Intel Xeon)"}, {"method": "r²SCAN", "program": "VASP 6.6.1", "values": {"cohesive energy": 4.63}, "minus_measured": {"cohesive energy": 0.15}, "volume_above_measured_percent": -4.0, "magnetic_order": "ferromagnetic"}, {"method": "r²SCAN+rVV10", "program": "our DFT code", "values": {"cohesive energy": 4.91}, "minus_measured": {"cohesive energy": 0.43}, "volume_above_measured_percent": -4.9, "magnetic_order": "ferromagnetic", "vCPU_hours": 0.25, "longest_run": "Our DFT code, r²SCAN+rVV10 relaxation (1 atom, 20×20×20 k-mesh, spin-polarised, 5 steps): 32 s on 4 vCPUs (Intel Xeon)"}]}}